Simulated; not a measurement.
{"formula": "TaCl5", "space_group": "C2/m", "property": "cell", "units": {"volume": "Å³ per atom", "a": "Å", "b": "Å", "c": "Å", "β": "degrees"}, "notes": ["The measured volume is a single paper's, mostly at room temperature, and other papers' can differ from it by 1 or 2%.", "A calculated cell leaves out zero-point and thermal expansion, unless its method names them.", "The starting structure is a measured one from the Crystallography Open Database, with 36 atoms in the primitive cell.", "The measured cell has been carried to the calculated one's setting, which needn't be its paper's.", "A method without structure_from relaxed the crystal itself. Its time sums all of its runs on this crystal, with any search of magnetic orders. A method with structure_from starts from that ground state, whose runs its time leaves out, and so does one with relaxed_again_from, which then relaxes the crystal by its own method. Runs on elements and free atoms, which many crystals share, are mostly left out too. Machines differ, so like runs' times can differ severalfold. K-points are counted before symmetry."], "notes_on_several_methods": [{"methods": ["MACE-MPA-0 (a learned potential that was trained on PBE), at its own relaxed structure and not DFT's", "PET-MAD (a learned potential that was trained on r²SCAN), at its own relaxed structure and not DFT's", "PET-OMat (a learned potential that was trained on PBE), at its own relaxed structure and not DFT's", "PET-OMATPES (a learned potential that was trained on r²SCAN), at its own relaxed structure and not DFT's"], "note": "If its parts are held together only weakly, the volume can be far off, since the energy then changes little with the gaps between them and no potential has dispersion."}], "caution": "Some of these results are doubtful; see the notes after them.", "measured": [{"quantity": "volume", "value": 26.38, "conditions": "at 193 K", "source": "Rabe and Müller, Zeitschrift für Kristallographie - New Crystal Structures 215, 1, 2000; COD 8101222"}, {"quantity": "a", "value": 18.278, "conditions": "at 193 K", "source": "Rabe and Müller, Zeitschrift für Kristallographie - New Crystal Structures 215, 1, 2000; COD 8101222"}, {"quantity": "b", "value": 17.766, "conditions": "at 193 K", "source": "Rabe and Müller, Zeitschrift für Kristallographie - New Crystal Structures 215, 1, 2000; COD 8101222"}, {"quantity": "c", "value": 5.85, "conditions": "at 193 K", "source": "Rabe and Müller, Zeitschrift für Kristallographie - New Crystal Structures 215, 1, 2000; COD 8101222"}, {"quantity": "β", "value": 90.62, "conditions": "at 193 K", "source": "Rabe and Müller, Zeitschrift für Kristallographie - New Crystal Structures 215, 1, 2000; COD 8101222"}], "calculated": {"learned potentials": [{"method": "MACE-MPA-0 (a learned potential that was trained on PBE), at its own relaxed structure and not DFT's", "program": "UPET 0.3.1; MACE 0.3.16; ASE 3.30", "calculation": "a look by learned potentials", "values": {"volume": 34.08}, "minus_measured": {"volume": 7.7}, "vCPU_hours": 0.57, "longest_run": "The learned potentials MACE-MPA-0, PET-MAD, PET-OMat and PET-OMATPES, relaxation in each (36 atoms): 2.2 min on 4 vCPUs (AMD EPYC)", "time_is_shared_with": ["PET-MAD", "PET-OMATPES", "PET-OMat"]}, {"method": "PET-MAD (a learned potential that was trained on r²SCAN), at its own relaxed structure and not DFT's", "program": "UPET 0.3.1; MACE 0.3.16; ASE 3.30", "calculation": "a look by learned potentials", "values": {"volume": 28.31}, "minus_measured": {"volume": 1.93}, "vCPU_hours": 0.57, "longest_run": "The learned potentials MACE-MPA-0, PET-MAD, PET-OMat and PET-OMATPES, relaxation in each (36 atoms): 2.2 min on 4 vCPUs (AMD EPYC)", "time_is_shared_with": ["PET-OMATPES", "PET-OMat", "MACE-MPA-0"]}, {"method": "PET-OMat (a learned potential that was trained on PBE), at its own relaxed structure and not DFT's", "program": "UPET 0.3.1; MACE 0.3.16; ASE 3.30", "calculation": "a look by learned potentials", "values": {"volume": 34.53}, "minus_measured": {"volume": 8.15}, "vCPU_hours": 0.57, "longest_run": "The learned potentials MACE-MPA-0, PET-MAD, PET-OMat and PET-OMATPES, relaxation in each (36 atoms): 2.2 min on 4 vCPUs (AMD EPYC)", "time_is_shared_with": ["PET-MAD", "PET-OMATPES", "MACE-MPA-0"]}, {"method": "PET-OMATPES (a learned potential that was trained on r²SCAN), at its own relaxed structure and not DFT's", "program": "UPET 0.3.1; MACE 0.3.16; ASE 3.30", "calculation": "a look by learned potentials", "values": {"volume": 28.59}, "minus_measured": {"volume": 2.21}, "vCPU_hours": 0.57, "longest_run": "The learned potentials MACE-MPA-0, PET-MAD, PET-OMat and PET-OMATPES, relaxation in each (36 atoms): 2.2 min on 4 vCPUs (AMD EPYC)", "time_is_shared_with": ["PET-MAD", "PET-OMat", "MACE-MPA-0"]}], "the local density approximation": [{"method": "LDA", "program": "our DFT code", "values": {"volume": 23.96, "a": 17.79, "b": 17.301, "c": 5.606, "β": 90.44}, "minus_measured": {"volume": -2.42, "a": -0.488, "b": -0.465, "c": -0.244, "β": -0.18}, "volume_above_measured_percent": -9.2, "vCPU_hours": 0.42, "longest_run": "Our DFT code, LDA relaxation (36 atoms, 12 k-points, 8 steps): 34 s on 16 vCPUs (Intel Xeon)"}], "GGAs": [{"method": "BLYP", "program": "our DFT code", "caution": "Some of these results are doubtful; see the notes after them.", "values": {"volume": 130.71}, "minus_measured": {"volume": 104.33}, "volume_above_measured_percent": 395.4, "vCPU_hours": 2.1, "longest_run": "Our DFT code, BLYP relaxation (36 atoms, 12 k-points, 26 steps): 6.2 min on 16 vCPUs (Intel Xeon)"}, {"method": "PBE", "program": "VASP 6.6.1", "caution": "Some of these results are doubtful; see the notes after them.", "values": {"volume": 36.06, "a": 20.511, "b": 19.087, "c": 6.633, "β": 91.37}, "minus_measured": {"volume": 9.68, "a": 2.233, "b": 1.321, "c": 0.783, "β": 0.75}, "volume_above_measured_percent": 36.7}, {"method": "PBE", "program": "our DFT code", "caution": "Some of these results are doubtful; see the notes after them.", "values": {"volume": 36.05, "a": 20.495, "b": 19.064, "c": 6.644, "β": 91.19}, "minus_measured": {"volume": 9.67, "a": 2.217, "b": 1.298, "c": 0.794, "β": 0.57}, "volume_above_measured_percent": 36.6, "vCPU_hours": 0.43, "longest_run": "Our DFT code, PBE relaxation (36 atoms, 40 k-points, 2 steps): 23 s on 16 vCPUs (AMD EPYC)"}, {"method": "PBEsol", "program": "our DFT code", "values": {"volume": 29.66, "a": 19.301, "b": 18.197, "c": 6.081, "β": 90.55}, "minus_measured": {"volume": 3.28, "a": 1.023, "b": 0.431, "c": 0.231, "β": -0.07}, "volume_above_measured_percent": 12.4, "vCPU_hours": 0.37, "longest_run": "Our DFT code, PBEsol single point with band energies (36 atoms, 12 k-points, bands at 20 k-points): 29 s on 16 vCPUs (Intel Xeon)"}, {"method": "PBEsol", "program": "VASP 6.6.1", "values": {"volume": 29.64, "a": 19.279, "b": 18.212, "c": 6.078, "β": 90.6}, "minus_measured": {"volume": 3.26, "a": 1.001, "b": 0.446, "c": 0.228, "β": -0.02}, "volume_above_measured_percent": 12.3}, {"method": "revPBE", "program": "our DFT code", "caution": "Some of these results are doubtful; see the notes after them.", "values": {"volume": 51.53, "a": 23.062, "b": 20.703, "c": 7.774, "β": 91.66}, "minus_measured": {"volume": 25.15, "a": 4.784, "b": 2.937, "c": 1.924, "β": 1.04}, "volume_above_measured_percent": 95.3, "vCPU_hours": 0.58, "longest_run": "Our DFT code, revPBE relaxation (36 atoms, 12 k-points, 15 steps): 51 s on 16 vCPUs (AMD EPYC)"}, {"method": "RPBE", "program": "our DFT code", "caution": "Some of these results are doubtful; see the notes after them.", "values": {"volume": 42.44, "a": 21.537, "b": 19.864, "c": 7.145, "β": 91.56}, "minus_measured": {"volume": 16.06, "a": 3.259, "b": 2.098, "c": 1.295, "β": 0.94}, "volume_above_measured_percent": 60.9, "vCPU_hours": 0.92, "longest_run": "Our DFT code, RPBE relaxation (36 atoms, 12 k-points, 17 steps): 1.9 min on 16 vCPUs (Intel Xeon)"}], "GGAs with dispersion forces": [{"method": "BEEF-vdW", "program": "VASP 6.6.1", "values": {"volume": 30.32, "a": 19.166, "b": 18.463, "c": 6.17, "β": 90.86}, "minus_measured": {"volume": 3.94, "a": 0.888, "b": 0.697, "c": 0.32, "β": 0.24}, "volume_above_measured_percent": 14.9}, {"method": "optB86b-vdW", "program": "VASP 6.6.1", "values": {"volume": 26.29, "a": 18.319, "b": 17.776, "c": 5.813, "β": 90.5}, "minus_measured": {"volume": -0.09, "a": 0.041, "b": 0.01, "c": -0.037, "β": -0.12}, "volume_above_measured_percent": -0.4}, {"method": "optB88-vdW", "program": "VASP 6.6.1", "values": {"volume": 26.33, "a": 18.305, "b": 17.818, "c": 5.813, "β": 90.49}, "minus_measured": {"volume": -0.05, "a": 0.027, "b": 0.052, "c": -0.037, "β": -0.13}, "volume_above_measured_percent": -0.2}, {"method": "PBE+D3", "program": "our DFT code", "values": {"volume": 27.03, "a": 18.494, "b": 17.908, "c": 5.876, "β": 90.57}, "minus_measured": {"volume": 0.65, "a": 0.216, "b": 0.142, "c": 0.026, "β": -0.05}, "volume_above_measured_percent": 2.4, "vCPU_hours": 0.42, "longest_run": "Our DFT code, PBE+D3 single point with band energies (36 atoms, 12 k-points, bands at 24 k-points): 29 s on 16 vCPUs (Intel Xeon)"}, {"method": "rev-vdW-DF2", "program": "VASP 6.6.1", "values": {"volume": 26.41, "a": 18.351, "b": 17.805, "c": 5.821, "β": 90.5}, "minus_measured": {"volume": 0.03, "a": 0.073, "b": 0.039, "c": -0.029, "β": -0.12}, "volume_above_measured_percent": 0.1}, {"method": "revPBE+D3", "program": "our DFT code", "values": {"volume": 26.33, "a": 18.323, "b": 17.819, "c": 5.806, "β": 90.47}, "minus_measured": {"volume": -0.05, "a": 0.045, "b": 0.053, "c": -0.044, "β": -0.15}, "volume_above_measured_percent": -0.2, "vCPU_hours": 0.4, "longest_run": "Our DFT code, revPBE+D3 single point (36 atoms, 12 k-points, spin-polarised): 26 s on 16 vCPUs (Intel Xeon)"}, {"method": "rVV10", "program": "VASP 6.6.1", "values": {"volume": 26.07, "a": 18.212, "b": 17.824, "c": 5.783, "β": 90.49}, "minus_measured": {"volume": -0.31, "a": -0.066, "b": 0.058, "c": -0.067, "β": -0.13}, "volume_above_measured_percent": -1.2}, {"method": "vdW-DF-cx", "program": "VASP 6.6.1", "values": {"volume": 27.55, "a": 18.698, "b": 17.928, "c": 5.918, "β": 90.46}, "minus_measured": {"volume": 1.17, "a": 0.42, "b": 0.162, "c": 0.068, "β": -0.16}, "volume_above_measured_percent": 4.4}, {"method": "vdW-DF2", "program": "VASP 6.6.1", "values": {"volume": 28.35, "a": 18.698, "b": 18.294, "c": 5.968, "β": 90.55}, "minus_measured": {"volume": 1.97, "a": 0.42, "b": 0.528, "c": 0.118, "β": -0.07}, "volume_above_measured_percent": 7.5}, {"method": "vdW-DF3-opt2", "program": "VASP 6.6.1", "values": {"volume": 25.74, "a": 18.185, "b": 17.688, "c": 5.762, "β": 90.48}, "minus_measured": {"volume": -0.64, "a": -0.093, "b": -0.078, "c": -0.088, "β": -0.14}, "volume_above_measured_percent": -2.4}], "meta-GGAs": [{"method": "LAK", "program": "VASP 6.6.1", "values": {"volume": 26.65, "a": 18.317, "b": 17.906, "c": 5.85, "β": 90.76}, "minus_measured": {"volume": 0.27, "a": 0.039, "b": 0.14, "c": 0.0, "β": 0.14}, "volume_above_measured_percent": 1.0}, {"method": "MS2", "program": "VASP 6.6.1", "values": {"volume": 30.55, "a": 19.387, "b": 18.32, "c": 6.193, "β": 90.67}, "minus_measured": {"volume": 4.17, "a": 1.109, "b": 0.554, "c": 0.343, "β": 0.05}, "volume_above_measured_percent": 15.8}, {"method": "revTPSS", "program": "VASP 6.6.1", "caution": "Some of these results are doubtful; see the notes after them.", "values": {"volume": 43.08, "a": 21.858, "b": 19.844, "c": 7.153, "β": 91.39}, "minus_measured": {"volume": 16.7, "a": 3.58, "b": 2.078, "c": 1.303, "β": 0.77}, "volume_above_measured_percent": 63.3}, {"method": "r²SCAN", "program": "our DFT code", "values": {"volume": 28.7, "a": 18.92, "b": 18.118, "c": 6.028, "β": 90.6}, "minus_measured": {"volume": 2.32, "a": 0.642, "b": 0.352, "c": 0.178, "β": -0.02}, "volume_above_measured_percent": 8.8, "vCPU_hours": 0.43, "longest_run": "Our DFT code, r²SCAN relaxation (36 atoms, 12 k-points, 7 steps): 24 s on 16 vCPUs (AMD EPYC)"}, {"method": "r²SCAN", "program": "VASP 6.6.1", "values": {"volume": 28.62, "a": 18.896, "b": 18.106, "c": 6.022, "β": 90.57}, "minus_measured": {"volume": 2.24, "a": 0.618, "b": 0.34, "c": 0.172, "β": -0.05}, "volume_above_measured_percent": 8.5}, {"method": "r²SCAN", "program": "ABINIT 10.8.3", "values": {"volume": 28.85, "a": 19.001, "b": 18.079, "c": 6.048, "β": 90.62}, "minus_measured": {"volume": 2.47, "a": 0.723, "b": 0.313, "c": 0.198, "β": 0.0}, "volume_above_measured_percent": 9.4}, {"method": "r²SCAN+D3", "program": "our DFT code", "values": {"volume": 26.62, "a": 18.381, "b": 17.816, "c": 5.852, "β": 90.56}, "minus_measured": {"volume": 0.24, "a": 0.103, "b": 0.05, "c": 0.002, "β": -0.06}, "volume_above_measured_percent": 0.9, "vCPU_hours": 0.41, "longest_run": "Our DFT code, r²SCAN+D3 single point with band energies (36 atoms, 12 k-points, bands at 24 k-points): 24 s on 16 vCPUs (AMD EPYC)"}, {"method": "r²SCAN+D4", "program": "our DFT code", "values": {"volume": 27.16, "a": 18.523, "b": 17.899, "c": 5.899, "β": 90.58}, "minus_measured": {"volume": 0.78, "a": 0.245, "b": 0.133, "c": 0.049, "β": -0.04}, "volume_above_measured_percent": 3.0, "vCPU_hours": 0.56, "longest_run": "Our DFT code, r²SCAN+D4 single point with band energies (36 atoms, 12 k-points, bands at 24 k-points): 34 s on 16 vCPUs (Intel Xeon)"}, {"method": "r²SCAN+rVV10", "program": "our DFT code", "values": {"volume": 26.08, "a": 18.263, "b": 17.723, "c": 5.802, "β": 90.51}, "minus_measured": {"volume": -0.3, "a": -0.015, "b": -0.043, "c": -0.048, "β": -0.11}, "volume_above_measured_percent": -1.1, "vCPU_hours": 0.45, "longest_run": "Our DFT code, r²SCAN+rVV10 single point with band energies (36 atoms, 12 k-points, bands at 24 k-points): 19 s on 16 vCPUs (AMD EPYC)"}, {"method": "r²SCAN-L", "program": "VASP 6.6.1", "values": {"volume": 27.92, "a": 18.716, "b": 17.999, "c": 5.968, "β": 90.59}, "minus_measured": {"volume": 1.54, "a": 0.438, "b": 0.233, "c": 0.118, "β": -0.03}, "volume_above_measured_percent": 5.8}, {"method": "SCAN", "program": "VASP 6.6.1", "values": {"volume": 27.45, "a": 18.711, "b": 17.894, "c": 5.902, "β": 90.12}, "minus_measured": {"volume": 1.07, "a": 0.433, "b": 0.128, "c": 0.052, "β": -0.5}, "volume_above_measured_percent": 4.0}], "hybrid functionals": [{"method": "B3LYP", "program": "our DFT code", "caution": "Some of these results are doubtful; see the notes after them.", "values": {"volume": 103.55}, "minus_measured": {"volume": 77.17}, "volume_above_measured_percent": 292.5, "vCPU_hours": 3.7, "longest_run": "Our DFT code, B3LYP relaxation (36 atoms, 4 k-points, 17 steps): 8.3 min on 16 vCPUs (AMD EPYC)"}, {"method": "HSE06", "program": "our DFT code", "caution": "Some of these results are doubtful; see the notes after them.", "values": {"volume": 35.37, "a": 20.394, "b": 18.957, "c": 6.588, "β": 91.14}, "minus_measured": {"volume": 8.99, "a": 2.116, "b": 1.191, "c": 0.738, "β": 0.52}, "volume_above_measured_percent": 34.1, "vCPU_hours": 2.1, "longest_run": "Our DFT code, HSE06 relaxation (36 atoms, 4 k-points, 11 steps): 2.2 min on 16 vCPUs (AMD EPYC)"}, {"method": "HSE06", "program": "VASP 6.6.1", "caution": "Some of these results are doubtful; see the notes after them.", "values": {"volume": 35.75, "a": 20.366, "b": 18.928, "c": 6.678, "β": 91.27}, "minus_measured": {"volume": 9.37, "a": 2.088, "b": 1.162, "c": 0.828, "β": 0.65}, "volume_above_measured_percent": 35.5}, {"method": "HSE06+D3", "program": "our DFT code", "values": {"volume": 26.1, "a": 18.23, "b": 17.749, "c": 5.808, "β": 90.58}, "minus_measured": {"volume": -0.28, "a": -0.048, "b": -0.017, "c": -0.042, "β": -0.04}, "volume_above_measured_percent": -1.1, "vCPU_hours": 1.4, "longest_run": "Our DFT code, HSE06+D3 relaxation (36 atoms, 4 k-points, 7 steps): 72 s on 16 vCPUs (AMD EPYC)"}, {"method": "HSEsol", "program": "our DFT code", "values": {"volume": 30.18, "a": 19.346, "b": 18.275, "c": 6.147, "β": 90.64}, "minus_measured": {"volume": 3.8, "a": 1.068, "b": 0.509, "c": 0.297, "β": 0.02}, "volume_above_measured_percent": 14.4, "vCPU_hours": 4.3, "longest_run": "Our DFT code, HSEsol relaxation (36 atoms, 4 k-points, 6 steps): 9.9 min on 16 vCPUs (AMD EPYC)"}, {"method": "PBE0", "program": "our DFT code", "caution": "Some of these results are doubtful; see the notes after them.", "values": {"volume": 35.46, "a": 20.406, "b": 18.964, "c": 6.598, "β": 91.17}, "minus_measured": {"volume": 9.08, "a": 2.128, "b": 1.198, "c": 0.748, "β": 0.55}, "volume_above_measured_percent": 34.4, "vCPU_hours": 1.7, "longest_run": "Our DFT code, PBE0 relaxation (36 atoms, 4 k-points, 11 steps): 2.5 min on 16 vCPUs (AMD EPYC)"}, {"method": "r²SCAN0", "program": "our DFT code", "values": {"volume": 28.89, "a": 18.966, "b": 18.126, "c": 6.052, "β": 90.63}, "minus_measured": {"volume": 2.51, "a": 0.688, "b": 0.36, "c": 0.202, "β": 0.01}, "volume_above_measured_percent": 9.5, "vCPU_hours": 1.7, "longest_run": "Our DFT code, r²SCAN0 single point with band energies (36 atoms, 6 k-points, bands at 1 k-point): 94 s on 32 vCPUs (Intel Xeon)"}, {"method": "r²SCANh", "program": "our DFT code", "values": {"volume": 28.79, "a": 18.939, "b": 18.126, "c": 6.038, "β": 90.62}, "minus_measured": {"volume": 2.41, "a": 0.661, "b": 0.36, "c": 0.188, "β": 0.0}, "volume_above_measured_percent": 9.1, "vCPU_hours": 1.2, "longest_run": "Our DFT code, r²SCANh relaxation (36 atoms, 4 k-points, 7 steps): 71 s on 16 vCPUs (AMD EPYC)"}]}, "without_a_value": [{"methods": ["AM05 in VASP"], "why": "It gave no result. The electrons did not reach self-consistency."}, {"methods": ["OFR2 in VASP"], "why": "Our set-up doesn't run it."}], "notes_on_the_results": {"notes_on_several_methods": [{"methods": ["BLYP", "PBE in our DFT code", "revPBE", "RPBE", "revTPSS", "B3LYP"], "note": "Its relaxation moved far from the starting structure, so its bonding may differ from the real crystal's."}, {"methods": ["BLYP", "PBE", "revPBE", "RPBE", "revTPSS", "B3LYP", "HSE06", "PBE0"], "note": "Its layers, chains or molecules are all but unbound in this functional, so its volume probably depends on where the relaxation stopped."}]}}